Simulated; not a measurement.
{"formula": "YVO4", "space_group": "I4_1/amd", "property": "cell", "units": {"volume": "Å³ per atom", "a": "Å", "c": "Å"}, "notes": ["The measured volume is a single paper's, mostly at room temperature, and other papers' can differ from it by 1 or 2%.", "A calculated cell leaves out zero-point and thermal expansion, unless its method names them.", "The starting structure is a measured one from the Crystallography Open Database, with 12 atoms in the primitive cell.", "The ground states with a U are in PBE+U (U = 2.4 eV on V).", "A method without structure_from relaxed the crystal itself. Its time sums all of its runs on this crystal, with any search of magnetic orders. A method with structure_from starts from that ground state, whose runs its time leaves out, and so does one with relaxed_again_from, which then relaxes the crystal by its own method. Runs on elements and free atoms, which many crystals share, are mostly left out too. Machines differ, so like runs' times can differ severalfold. K-points are counted before symmetry."], "measured": [{"quantity": "volume", "value": 13.28, "conditions": "at an unlisted temperature", "source": "Chakoumakos et al., Journal of Solid State Chemistry, 1994; COD 9009764"}, {"quantity": "a", "value": 7.118, "conditions": "at an unlisted temperature", "source": "Chakoumakos et al., Journal of Solid State Chemistry, 1994; COD 9009764"}, {"quantity": "c", "value": 6.289, "conditions": "at an unlisted temperature", "source": "Chakoumakos et al., Journal of Solid State Chemistry, 1994; COD 9009764"}], "calculated": {"the local density approximation": [{"method": "LDA", "program": "our DFT code", "values": {"volume": 12.76, "a": 7.036, "c": 6.186}, "minus_measured": {"volume": -0.52, "a": -0.082, "c": -0.103}, "volume_above_measured_percent": -3.9, "vCPU_hours": 0.039, "longest_run": "Our DFT code, LDA relaxation (12 atoms, 4×4×4 k-mesh, 4 steps): 13 s on 4 vCPUs (AMD EPYC)"}], "GGAs": [{"method": "BLYP", "program": "our DFT code", "values": {"volume": 13.96, "a": 7.25, "c": 6.377}, "minus_measured": {"volume": 0.68, "a": 0.132, "c": 0.088}, "volume_above_measured_percent": 5.2, "vCPU_hours": 0.047, "longest_run": "Our DFT code, BLYP single point (12 atoms, 4×4×4 k-mesh, spin-polarised): 11 s on 4 vCPUs (Intel Xeon)"}, {"method": "PBE", "program": "VASP 6.6.1", "values": {"volume": 13.6, "a": 7.191, "c": 6.312}, "minus_measured": {"volume": 0.32, "a": 0.073, "c": 0.023}, "volume_above_measured_percent": 2.4}, {"method": "PBE", "program": "our DFT code", "values": {"volume": 13.6, "a": 7.191, "c": 6.312}, "minus_measured": {"volume": 0.32, "a": 0.073, "c": 0.023}, "volume_above_measured_percent": 2.4, "vCPU_hours": 0.042, "longest_run": "Our DFT code, PBE relaxation (12 atoms, 4×4×4 k-mesh, 6 steps): 19 s on 4 vCPUs (AMD EPYC)"}, {"method": "PBEsol", "program": "our DFT code", "values": {"volume": 13.14, "a": 7.109, "c": 6.239}, "minus_measured": {"volume": -0.14, "a": -0.009, "c": -0.05}, "volume_above_measured_percent": -1.1, "vCPU_hours": 0.026, "longest_run": "Our DFT code, PBEsol relaxation (12 atoms, 4×4×4 k-mesh, 6 steps): 8 s on 4 vCPUs (AMD EPYC)"}, {"method": "PBEsol", "program": "VASP 6.6.1", "values": {"volume": 13.14, "a": 7.109, "c": 6.24}, "minus_measured": {"volume": -0.14, "a": -0.009, "c": -0.049}, "volume_above_measured_percent": -1.0}, {"method": "revPBE", "program": "our DFT code", "values": {"volume": 13.89, "a": 7.248, "c": 6.346}, "minus_measured": {"volume": 0.61, "a": 0.13, "c": 0.057}, "volume_above_measured_percent": 4.6, "vCPU_hours": 0.033, "longest_run": "Our DFT code, revPBE single point (12 atoms, 4×4×4 k-mesh, spin-polarised): 11 s on 4 vCPUs (Intel Xeon)"}, {"method": "RPBE", "program": "our DFT code", "values": {"volume": 14.0, "a": 7.27, "c": 6.358}, "minus_measured": {"volume": 0.72, "a": 0.152, "c": 0.069}, "volume_above_measured_percent": 5.5, "vCPU_hours": 0.049, "longest_run": "Our DFT code, RPBE relaxation (12 atoms, 4×4×4 k-mesh, 7 steps): 21 s on 4 vCPUs (AMD EPYC)"}], "GGAs with dispersion forces": [{"method": "BEEF-vdW", "program": "VASP 6.6.1", "values": {"volume": 13.76, "a": 7.214, "c": 6.345}, "minus_measured": {"volume": 0.48, "a": 0.096, "c": 0.056}, "volume_above_measured_percent": 3.6}, {"method": "optB86b-vdW", "program": "VASP 6.6.1", "values": {"volume": 13.34, "a": 7.135, "c": 6.288}, "minus_measured": {"volume": 0.06, "a": 0.017, "c": -0.001}, "volume_above_measured_percent": 0.4}, {"method": "PBE+D3", "program": "our DFT code", "values": {"volume": 13.35, "a": 7.136, "c": 6.29}, "minus_measured": {"volume": 0.07, "a": 0.018, "c": 0.001}, "volume_above_measured_percent": 0.5, "vCPU_hours": 0.049, "longest_run": "Our DFT code, PBE+D3 relaxation (12 atoms, 4×4×4 k-mesh, 7 steps): 21 s on 4 vCPUs (AMD EPYC)"}, {"method": "rev-vdW-DF2", "program": "VASP 6.6.1", "values": {"volume": 13.37, "a": 7.141, "c": 6.293}, "minus_measured": {"volume": 0.09, "a": 0.023, "c": 0.004}, "volume_above_measured_percent": 0.7}, {"method": "revPBE+D3", "program": "our DFT code", "values": {"volume": 13.38, "a": 7.137, "c": 6.304}, "minus_measured": {"volume": 0.1, "a": 0.019, "c": 0.015}, "volume_above_measured_percent": 0.8, "vCPU_hours": 0.031, "longest_run": "Our DFT code, revPBE+D3 relaxation (12 atoms, 4×4×4 k-mesh, 7 steps): 10 s on 4 vCPUs (AMD EPYC)"}, {"method": "rVV10", "program": "VASP 6.6.1", "values": {"volume": 13.65, "a": 7.18, "c": 6.354}, "minus_measured": {"volume": 0.37, "a": 0.062, "c": 0.065}, "volume_above_measured_percent": 2.8}, {"method": "vdW-DF-cx", "program": "VASP 6.6.1", "values": {"volume": 13.23, "a": 7.12, "c": 6.265}, "minus_measured": {"volume": -0.05, "a": 0.002, "c": -0.024}, "volume_above_measured_percent": -0.3}, {"method": "vdW-DF2", "program": "VASP 6.6.1", "values": {"volume": 14.12, "a": 7.255, "c": 6.441}, "minus_measured": {"volume": 0.84, "a": 0.137, "c": 0.152}, "volume_above_measured_percent": 6.4}, {"method": "vdW-DF3-opt2", "program": "VASP 6.6.1", "values": {"volume": 13.31, "a": 7.13, "c": 6.284}, "minus_measured": {"volume": 0.03, "a": 0.012, "c": -0.005}, "volume_above_measured_percent": 0.3}], "meta-GGAs": [{"method": "LAK", "program": "VASP 6.6.1", "values": {"volume": 13.58, "a": 7.168, "c": 6.341}, "minus_measured": {"volume": 0.3, "a": 0.05, "c": 0.052}, "volume_above_measured_percent": 2.2}, {"method": "MS2", "program": "VASP 6.6.1", "values": {"volume": 13.29, "a": 7.132, "c": 6.272}, "minus_measured": {"volume": 0.01, "a": 0.014, "c": -0.017}, "volume_above_measured_percent": 0.1}, {"method": "revTPSS", "program": "VASP 6.6.1", "values": {"volume": 13.45, "a": 7.165, "c": 6.289}, "minus_measured": {"volume": 0.17, "a": 0.047, "c": 0.0}, "volume_above_measured_percent": 1.3}, {"method": "r²SCAN", "program": "our DFT code", "values": {"volume": 13.31, "a": 7.129, "c": 6.284}, "minus_measured": {"volume": 0.03, "a": 0.011, "c": -0.005}, "volume_above_measured_percent": 0.2, "vCPU_hours": 0.063, "longest_run": "Our DFT code, r²SCAN relaxation (12 atoms, 4×4×4 k-mesh, 5 steps): 21 s on 4 vCPUs (AMD EPYC)"}, {"method": "r²SCAN", "program": "VASP 6.6.1", "values": {"volume": 13.32, "a": 7.13, "c": 6.286}, "minus_measured": {"volume": 0.04, "a": 0.012, "c": -0.003}, "volume_above_measured_percent": 0.3}, {"method": "r²SCAN", "program": "ABINIT 10.8.3", "values": {"volume": 13.34, "a": 7.132, "c": 6.293}, "minus_measured": {"volume": 0.06, "a": 0.014, "c": 0.004}, "volume_above_measured_percent": 0.4}, {"method": "r²SCAN+D3", "program": "our DFT code", "values": {"volume": 13.2, "a": 7.107, "c": 6.273}, "minus_measured": {"volume": -0.08, "a": -0.011, "c": -0.016}, "volume_above_measured_percent": -0.6, "vCPU_hours": 0.052, "longest_run": "Our DFT code, r²SCAN+D3 relaxation (12 atoms, 4×4×4 k-mesh, 6 steps): 13 s on 4 vCPUs (AMD EPYC)"}, {"method": "r²SCAN+D4", "program": "our DFT code", "values": {"volume": 13.22, "a": 7.109, "c": 6.276}, "minus_measured": {"volume": -0.06, "a": -0.009, "c": -0.013}, "volume_above_measured_percent": -0.5, "vCPU_hours": 0.071, "longest_run": "Our DFT code, r²SCAN+D4 single point (12 atoms, 4×4×4 k-mesh, spin-polarised): 23 s on 4 vCPUs (Intel Xeon)"}, {"method": "r²SCAN+rVV10", "program": "our DFT code", "values": {"volume": 13.19, "a": 7.104, "c": 6.275}, "minus_measured": {"volume": -0.09, "a": -0.014, "c": -0.014}, "volume_above_measured_percent": -0.6, "vCPU_hours": 0.12, "longest_run": "Our DFT code, r²SCAN+rVV10 relaxation (12 atoms, 4×4×4 k-mesh, 6 steps): 49 s on 4 vCPUs (AMD EPYC)"}, {"method": "SCAN", "program": "VASP 6.6.1", "values": {"volume": 13.22, "a": 7.112, "c": 6.273}, "minus_measured": {"volume": -0.06, "a": -0.006, "c": -0.016}, "volume_above_measured_percent": -0.4}], "functionals with a Hubbard U": [{"method": "PBE+U", "program": "our DFT code", "values": {"volume": 13.61, "a": 7.189, "c": 6.322}, "minus_measured": {"volume": 0.33, "a": 0.071, "c": 0.033}, "volume_above_measured_percent": 2.5, "vCPU_hours": 0.061, "longest_run": "Our DFT code, PBE+U relaxation (12 atoms, 4×4×4 k-mesh, 6 steps): 18 s on 4 vCPUs (Intel Xeon)"}], "hybrid functionals": [{"method": "B3LYP", "program": "our DFT code", "values": {"volume": 13.57, "a": 7.176, "c": 6.322}, "minus_measured": {"volume": 0.29, "a": 0.058, "c": 0.033}, "volume_above_measured_percent": 2.2, "vCPU_hours": 0.3, "longest_run": "Our DFT code, B3LYP relaxation (12 atoms, 3×3×3 k-mesh, 5 steps): 32 s on 16 vCPUs (AMD EPYC)"}, {"method": "HSE06", "program": "our DFT code", "values": {"volume": 13.24, "a": 7.124, "c": 6.263}, "minus_measured": {"volume": -0.04, "a": 0.006, "c": -0.026}, "volume_above_measured_percent": -0.3, "vCPU_hours": 0.37, "longest_run": "Our DFT code, HSE06 relaxation (12 atoms, 3×3×3 k-mesh, 5 steps): 50 s on 16 vCPUs (AMD EPYC)"}, {"method": "HSE06+D3", "program": "our DFT code", "values": {"volume": 12.96, "a": 7.063, "c": 6.234}, "minus_measured": {"volume": -0.32, "a": -0.055, "c": -0.055}, "volume_above_measured_percent": -2.4, "vCPU_hours": 0.37, "longest_run": "Our DFT code, r²SCAN+rVV10 relaxation (12 atoms, 4×4×4 k-mesh, 6 steps): 49 s on 4 vCPUs (AMD EPYC)"}, {"method": "HSEsol", "program": "our DFT code", "values": {"volume": 12.93, "a": 7.066, "c": 6.214}, "minus_measured": {"volume": -0.35, "a": -0.052, "c": -0.075}, "volume_above_measured_percent": -2.6, "vCPU_hours": 0.27, "longest_run": "Our DFT code, HSEsol relaxation (12 atoms, 3×3×3 k-mesh, 6 steps): 36 s on 16 vCPUs (AMD EPYC)"}, {"method": "PBE0", "program": "our DFT code", "values": {"volume": 13.24, "a": 7.122, "c": 6.263}, "minus_measured": {"volume": -0.04, "a": 0.004, "c": -0.026}, "volume_above_measured_percent": -0.3, "vCPU_hours": 0.31, "longest_run": "Our DFT code, PBE0 relaxation (12 atoms, 3×3×3 k-mesh, 5 steps): 39 s on 16 vCPUs (AMD EPYC)"}, {"method": "r²SCAN0", "program": "our DFT code", "values": {"volume": 13.09, "a": 7.088, "c": 6.253}, "minus_measured": {"volume": -0.19, "a": -0.03, "c": -0.036}, "volume_above_measured_percent": -1.4, "vCPU_hours": 0.41, "longest_run": "Our DFT code, r²SCAN0 relaxation (12 atoms, 3×3×3 k-mesh, 6 steps): 57 s on 16 vCPUs (AMD EPYC)"}, {"method": "r²SCANh", "program": "our DFT code", "values": {"volume": 13.21, "a": 7.111, "c": 6.27}, "minus_measured": {"volume": -0.07, "a": -0.007, "c": -0.019}, "volume_above_measured_percent": -0.5, "vCPU_hours": 0.27, "longest_run": "Our DFT code, r²SCANh relaxation (12 atoms, 3×3×3 k-mesh, 5 steps): 32 s on 16 vCPUs (AMD EPYC)"}]}, "without_a_value": [{"methods": ["AM05 in VASP"], "why": "Our set-up doesn't run it."}, {"methods": ["optB88-vdW in VASP"], "why": "Our set-up doesn't run it."}, {"methods": ["r²SCAN-L in VASP"], "why": "Our set-up doesn't run it."}, {"methods": ["OFR2 in VASP"], "why": "Our set-up doesn't run it."}]}